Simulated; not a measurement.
{"formula": "SeO2", "space_group": "P4_2/mbc", "property": "cell", "units": {"volume": "Å³ per atom", "a": "Å", "c": "Å"}, "notes": ["The measured volume is a single paper's, mostly at room temperature, and other papers' can differ from it by 1 or 2%.", "A calculated cell leaves out zero-point and thermal expansion, unless its method names them.", "The starting structure is a measured one from the Crystallography Open Database, with 24 atoms in the primitive cell.", "A method without structure_from relaxed the crystal itself. Its time sums all of its runs on this crystal, with any search of magnetic orders. A method with structure_from starts from that ground state, whose runs its time leaves out, and so does one with relaxed_again_from, which then relaxes the crystal by its own method. Runs on elements and free atoms, which many crystals share, are mostly left out too. Machines differ, so like runs' times can differ severalfold. K-points are counted before symmetry."], "notes_on_several_methods": [{"methods": ["MACE-MPA-0 (a learned potential that was trained on PBE), at its own relaxed structure and not DFT's", "PET-MAD (a learned potential that was trained on r²SCAN), at its own relaxed structure and not DFT's", "PET-OMat (a learned potential that was trained on PBE), at its own relaxed structure and not DFT's", "PET-OMATPES (a learned potential that was trained on r²SCAN), at its own relaxed structure and not DFT's"], "note": "If its parts are held together only weakly, the volume can be far off, since the energy then changes little with the gaps between them and no potential has dispersion."}], "measured": [{"quantity": "volume", "value": 14.74, "conditions": "at 286 K", "source": "Ståhl et al., Zeitschrift für Kristallographie 202, 99, 1992; COD 9008418"}, {"quantity": "a", "value": 8.362, "conditions": "at 286 K", "source": "Ståhl et al., Zeitschrift für Kristallographie 202, 99, 1992; COD 9008418"}, {"quantity": "c", "value": 5.061, "conditions": "at 286 K", "source": "Ståhl et al., Zeitschrift für Kristallographie 202, 99, 1992; COD 9008418"}], "calculated": {"learned potentials": [{"method": "MACE-MPA-0 (a learned potential that was trained on PBE), at its own relaxed structure and not DFT's", "program": "UPET 0.3.1; MACE 0.3.16; ASE 3.30", "calculation": "a look by learned potentials", "values": {"volume": 16.01}, "minus_measured": {"volume": 1.27}, "vCPU_hours": 0.71, "longest_run": "The learned potentials MACE-MPA-0, PET-MAD, PET-OMat and PET-OMATPES, relaxation in each (36 atoms): 97 s on 4 vCPUs (AMD EPYC)", "time_is_shared_with": ["PET-MAD", "PET-OMATPES", "PET-OMat"]}, {"method": "PET-MAD (a learned potential that was trained on r²SCAN), at its own relaxed structure and not DFT's", "program": "UPET 0.3.1; MACE 0.3.16; ASE 3.30", "calculation": "a look by learned potentials", "values": {"volume": 15.21}, "minus_measured": {"volume": 0.47}, "vCPU_hours": 0.71, "longest_run": "The learned potentials MACE-MPA-0, PET-MAD, PET-OMat and PET-OMATPES, relaxation in each (36 atoms): 97 s on 4 vCPUs (AMD EPYC)", "time_is_shared_with": ["PET-OMATPES", "PET-OMat", "MACE-MPA-0"]}, {"method": "PET-OMat (a learned potential that was trained on PBE), at its own relaxed structure and not DFT's", "program": "UPET 0.3.1; MACE 0.3.16; ASE 3.30", "calculation": "a look by learned potentials", "values": {"volume": 16.54}, "minus_measured": {"volume": 1.8}, "vCPU_hours": 0.71, "longest_run": "The learned potentials MACE-MPA-0, PET-MAD, PET-OMat and PET-OMATPES, relaxation in each (36 atoms): 97 s on 4 vCPUs (AMD EPYC)", "time_is_shared_with": ["PET-MAD", "PET-OMATPES", "MACE-MPA-0"]}, {"method": "PET-OMATPES (a learned potential that was trained on r²SCAN), at its own relaxed structure and not DFT's", "program": "UPET 0.3.1; MACE 0.3.16; ASE 3.30", "calculation": "a look by learned potentials", "values": {"volume": 14.95}, "minus_measured": {"volume": 0.21}, "vCPU_hours": 0.71, "longest_run": "The learned potentials MACE-MPA-0, PET-MAD, PET-OMat and PET-OMATPES, relaxation in each (36 atoms): 97 s on 4 vCPUs (AMD EPYC)", "time_is_shared_with": ["PET-MAD", "PET-OMat", "MACE-MPA-0"]}], "the local density approximation": [{"method": "LDA", "program": "our DFT code", "values": {"volume": 13.54, "a": 8.068, "c": 4.99}, "minus_measured": {"volume": -1.2, "a": -0.294, "c": -0.071}, "volume_above_measured_percent": -8.2, "vCPU_hours": 0.15, "longest_run": "Our DFT code, LDA relaxation (24 atoms, 24 k-points, 10 steps): 23 s on 4 vCPUs (AMD EPYC)"}], "GGAs": [{"method": "AM05", "program": "VASP 6.6.1", "values": {"volume": 15.83, "a": 8.606, "c": 5.13}, "minus_measured": {"volume": 1.09, "a": 0.244, "c": 0.069}, "volume_above_measured_percent": 7.4}, {"method": "BLYP", "program": "our DFT code", "caution": "Some of these results are doubtful; see the notes after them.", "values": {"volume": 18.38, "a": 9.113, "c": 5.31}, "minus_measured": {"volume": 3.64, "a": 0.751, "c": 0.249}, "volume_above_measured_percent": 24.6, "vCPU_hours": 0.13, "longest_run": "Our DFT code, BLYP relaxation (24 atoms, 24 k-points, 10 steps): 28 s on 4 vCPUs (AMD EPYC)", "notes_on_the_results": {"notes": ["Its layers, chains or molecules are all but unbound in this functional, so its volume probably depends on where the relaxation stopped."]}}, {"method": "PBE", "program": "VASP 6.6.1", "values": {"volume": 16.75, "a": 8.782, "c": 5.211}, "minus_measured": {"volume": 2.01, "a": 0.42, "c": 0.15}, "volume_above_measured_percent": 13.6}, {"method": "PBE", "program": "our DFT code", "values": {"volume": 16.75, "a": 8.785, "c": 5.208}, "minus_measured": {"volume": 2.01, "a": 0.423, "c": 0.147}, "volume_above_measured_percent": 13.6, "vCPU_hours": 0.11, "longest_run": "Our DFT code, PBE relaxation (24 atoms, 24 k-points, 10 steps): 30 s on 4 vCPUs (AMD EPYC)"}, {"method": "PBEsol", "program": "our DFT code", "values": {"volume": 14.77, "a": 8.355, "c": 5.078}, "minus_measured": {"volume": 0.03, "a": -0.007, "c": 0.017}, "volume_above_measured_percent": 0.2, "vCPU_hours": 0.11, "longest_run": "Our DFT code, PBEsol single point with band energies (24 atoms, 24 k-points, bands at 38 k-points): 24 s on 4 vCPUs (AMD EPYC)"}, {"method": "PBEsol", "program": "VASP 6.6.1", "values": {"volume": 14.77, "a": 8.353, "c": 5.081}, "minus_measured": {"volume": 0.03, "a": -0.009, "c": 0.02}, "volume_above_measured_percent": 0.2}, {"method": "revPBE", "program": "our DFT code", "caution": "Some of these results are doubtful; see the notes after them.", "values": {"volume": 19.66, "a": 9.424, "c": 5.312}, "minus_measured": {"volume": 4.92, "a": 1.062, "c": 0.251}, "volume_above_measured_percent": 33.3, "vCPU_hours": 0.14, "longest_run": "Our DFT code, revPBE relaxation (24 atoms, 24 k-points, 12 steps): 37 s on 4 vCPUs (AMD EPYC)", "notes_on_the_results": {"notes": ["Its layers, chains or molecules are all but unbound in this functional, so its volume probably depends on where the relaxation stopped."]}}, {"method": "RPBE", "program": "our DFT code", "caution": "Some of these results are doubtful; see the notes after them.", "values": {"volume": 20.27, "a": 9.549, "c": 5.336}, "minus_measured": {"volume": 5.53, "a": 1.187, "c": 0.275}, "volume_above_measured_percent": 37.5, "vCPU_hours": 0.15, "longest_run": "Our DFT code, RPBE relaxation (24 atoms, 24 k-points, 12 steps): 35 s on 4 vCPUs (AMD EPYC)", "notes_on_the_results": {"notes": ["Its layers, chains or molecules are all but unbound in this functional, so its volume probably depends on where the relaxation stopped."]}}], "GGAs with dispersion forces": [{"method": "BEEF-vdW", "program": "VASP 6.6.1", "values": {"volume": 16.98, "a": 8.805, "c": 5.257}, "minus_measured": {"volume": 2.24, "a": 0.443, "c": 0.196}, "volume_above_measured_percent": 15.2}, {"method": "optB86b-vdW", "program": "VASP 6.6.1", "values": {"volume": 14.72, "a": 8.306, "c": 5.122}, "minus_measured": {"volume": -0.02, "a": -0.056, "c": 0.061}, "volume_above_measured_percent": -0.2}, {"method": "optB88-vdW", "program": "VASP 6.6.1", "values": {"volume": 14.94, "a": 8.345, "c": 5.15}, "minus_measured": {"volume": 0.2, "a": -0.017, "c": 0.089}, "volume_above_measured_percent": 1.4}, {"method": "PBE+D3", "program": "our DFT code", "values": {"volume": 15.15, "a": 8.412, "c": 5.138}, "minus_measured": {"volume": 0.41, "a": 0.05, "c": 0.077}, "volume_above_measured_percent": 2.8, "vCPU_hours": 0.12, "longest_run": "Our DFT code, PBE+D3 relaxation (24 atoms, 24 k-points, 10 steps): 25 s on 4 vCPUs (AMD EPYC)"}, {"method": "rev-vdW-DF2", "program": "VASP 6.6.1", "values": {"volume": 14.83, "a": 8.332, "c": 5.129}, "minus_measured": {"volume": 0.09, "a": -0.03, "c": 0.068}, "volume_above_measured_percent": 0.6}, {"method": "revPBE+D3", "program": "our DFT code", "values": {"volume": 15.12, "a": 8.395, "c": 5.151}, "minus_measured": {"volume": 0.38, "a": 0.033, "c": 0.09}, "volume_above_measured_percent": 2.6, "vCPU_hours": 0.11, "longest_run": "Our DFT code, revPBE+D3 relaxation (24 atoms, 24 k-points, 10 steps): 25 s on 4 vCPUs (AMD EPYC)"}, {"method": "rVV10", "program": "VASP 6.6.1", "values": {"volume": 15.17, "a": 8.378, "c": 5.186}, "minus_measured": {"volume": 0.43, "a": 0.016, "c": 0.125}, "volume_above_measured_percent": 2.9}, {"method": "vdW-DF-cx", "program": "VASP 6.6.1", "values": {"volume": 14.6, "a": 8.289, "c": 5.098}, "minus_measured": {"volume": -0.14, "a": -0.073, "c": 0.037}, "volume_above_measured_percent": -1.0}, {"method": "vdW-DF2", "program": "VASP 6.6.1", "values": {"volume": 16.53, "a": 8.643, "c": 5.311}, "minus_measured": {"volume": 1.79, "a": 0.281, "c": 0.25}, "volume_above_measured_percent": 12.1}, {"method": "vdW-DF3-opt2", "program": "VASP 6.6.1", "values": {"volume": 14.58, "a": 8.274, "c": 5.11}, "minus_measured": {"volume": -0.16, "a": -0.088, "c": 0.049}, "volume_above_measured_percent": -1.1}], "meta-GGAs": [{"method": "LAK", "program": "VASP 6.6.1", "values": {"volume": 15.48, "a": 8.51, "c": 5.129}, "minus_measured": {"volume": 0.74, "a": 0.148, "c": 0.068}, "volume_above_measured_percent": 5.0}, {"method": "MS2", "program": "VASP 6.6.1", "values": {"volume": 15.04, "a": 8.428, "c": 5.082}, "minus_measured": {"volume": 0.3, "a": 0.066, "c": 0.021}, "volume_above_measured_percent": 2.0}, {"method": "revTPSS", "program": "VASP 6.6.1", "values": {"volume": 15.4, "a": 8.498, "c": 5.118}, "minus_measured": {"volume": 0.66, "a": 0.136, "c": 0.057}, "volume_above_measured_percent": 4.4}, {"method": "r²SCAN", "program": "our DFT code", "values": {"volume": 15.17, "a": 8.452, "c": 5.096}, "minus_measured": {"volume": 0.43, "a": 0.09, "c": 0.035}, "volume_above_measured_percent": 2.9, "vCPU_hours": 0.14, "longest_run": "Our DFT code, r²SCAN relaxation (24 atoms, 24 k-points, 7 steps): 26 s on 4 vCPUs (AMD EPYC)"}, {"method": "r²SCAN", "program": "VASP 6.6.1", "values": {"volume": 15.12, "a": 8.441, "c": 5.092}, "minus_measured": {"volume": 0.38, "a": 0.079, "c": 0.031}, "volume_above_measured_percent": 2.5}, {"method": "r²SCAN+D3", "program": "our DFT code", "values": {"volume": 14.66, "a": 8.329, "c": 5.073}, "minus_measured": {"volume": -0.08, "a": -0.033, "c": 0.012}, "volume_above_measured_percent": -0.6, "vCPU_hours": 0.15, "longest_run": "Our DFT code, r²SCAN+D3 relaxation (24 atoms, 24 k-points, 9 steps): 32 s on 4 vCPUs (AMD EPYC)"}, {"method": "r²SCAN+D4", "program": "our DFT code", "values": {"volume": 14.65, "a": 8.327, "c": 5.072}, "minus_measured": {"volume": -0.09, "a": -0.035, "c": 0.011}, "volume_above_measured_percent": -0.6, "vCPU_hours": 0.12, "longest_run": "Our DFT code, r²SCAN+D4 relaxation (24 atoms, 24 k-points, 9 steps): 27 s on 4 vCPUs (Intel Xeon 6975P-C)"}, {"method": "r²SCAN+rVV10", "program": "our DFT code", "values": {"volume": 14.48, "a": 8.283, "c": 5.065}, "minus_measured": {"volume": -0.26, "a": -0.079, "c": 0.004}, "volume_above_measured_percent": -1.8, "vCPU_hours": 0.19, "H100_GPU_hours": 0.00083, "longest_run": "Our DFT code, r²SCAN+rVV10 relaxation (24 atoms, 24 k-points, 10 steps): 58 s on 4 vCPUs (Intel Xeon Platinum 8259CL)"}, {"method": "SCAN", "program": "VASP 6.6.1", "values": {"volume": 14.9, "a": 8.388, "c": 5.083}, "minus_measured": {"volume": 0.16, "a": 0.026, "c": 0.022}, "volume_above_measured_percent": 1.1}], "hybrid functionals": [{"method": "B3LYP", "program": "our DFT code", "values": {"volume": 16.81, "a": 8.837, "c": 5.165}, "minus_measured": {"volume": 2.07, "a": 0.475, "c": 0.104}, "volume_above_measured_percent": 14.0, "vCPU_hours": 0.54, "longest_run": "Our DFT code, B3LYP relaxation (24 atoms, 8 k-points, 8 steps): 70 s on 16 vCPUs (Intel Xeon)"}, {"method": "HSE06", "program": "our DFT code", "values": {"volume": 15.68, "a": 8.605, "c": 5.081}, "minus_measured": {"volume": 0.94, "a": 0.243, "c": 0.02}, "volume_above_measured_percent": 6.3, "vCPU_hours": 0.45, "longest_run": "Our DFT code, HSE06 relaxation (24 atoms, 8 k-points, 7 steps): 42 s on 16 vCPUs (Intel Xeon)"}, {"method": "HSE06", "program": "VASP 6.6.1", "values": {"volume": 15.63, "a": 8.593, "c": 5.08}, "minus_measured": {"volume": 0.89, "a": 0.231, "c": 0.019}, "volume_above_measured_percent": 6.0}, {"method": "HSE06+D3", "program": "our DFT code", "values": {"volume": 14.38, "a": 8.286, "c": 5.028}, "minus_measured": {"volume": -0.36, "a": -0.076, "c": -0.033}, "volume_above_measured_percent": -2.5, "vCPU_hours": 0.48, "H100_GPU_hours": 0.00083, "longest_run": "Our DFT code, r²SCAN+rVV10 relaxation (24 atoms, 24 k-points, 10 steps): 58 s on 4 vCPUs (Intel Xeon Platinum 8259CL)"}, {"method": "HSEsol", "program": "our DFT code", "values": {"volume": 14.42, "a": 8.316, "c": 5.003}, "minus_measured": {"volume": -0.32, "a": -0.046, "c": -0.058}, "volume_above_measured_percent": -2.2, "vCPU_hours": 0.97, "longest_run": "Our DFT code, HSEsol relaxation (24 atoms, 8 k-points, 7 steps): 2.6 min on 16 vCPUs (AMD EPYC)"}, {"method": "PBE0", "program": "our DFT code", "values": {"volume": 15.6, "a": 8.587, "c": 5.076}, "minus_measured": {"volume": 0.86, "a": 0.225, "c": 0.015}, "volume_above_measured_percent": 5.8, "vCPU_hours": 0.53, "longest_run": "Our DFT code, PBE0 relaxation (24 atoms, 8 k-points, 7 steps): 60 s on 16 vCPUs (AMD EPYC)"}, {"method": "r²SCAN0", "program": "our DFT code", "values": {"volume": 14.76, "a": 8.397, "c": 5.026}, "minus_measured": {"volume": 0.02, "a": 0.035, "c": -0.035}, "volume_above_measured_percent": 0.1, "vCPU_hours": 0.57, "longest_run": "Our DFT code, r²SCAN0 relaxation (24 atoms, 8 k-points, 9 steps): 66 s on 16 vCPUs (AMD EPYC)"}, {"method": "r²SCANh", "program": "our DFT code", "values": {"volume": 15.01, "a": 8.431, "c": 5.066}, "minus_measured": {"volume": 0.27, "a": 0.069, "c": 0.005}, "volume_above_measured_percent": 1.8, "vCPU_hours": 0.64, "longest_run": "Our DFT code, r²SCANh relaxation (24 atoms, 8 k-points, 8 steps): 93 s on 16 vCPUs (Intel Xeon)"}]}, "without_a_value": [{"methods": ["r²SCAN in ABINIT"]}, {"methods": ["r²SCAN-L in VASP"], "why": "Our set-up doesn't run it."}, {"methods": ["OFR2 in VASP"], "why": "Our set-up doesn't run it."}]}